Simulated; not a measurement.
{"formula": "C", "space_group": "Fd-3m", "property": "heat capacity and entropy", "units": {"heat capacity": "J/(K·mol of atoms)", "standard entropy": "J/(K·mol of atoms)"}, "notes": ["A measured heat capacity is at constant pressure, and so tends to lie above one at constant volume. It also includes any share of the spins and of the conduction electrons.", "A measured entropy includes any share of the spins and of the conduction electrons, and what expansion adds, which a value at a fixed volume leaves out.", "The starting structure is a measured one from the Crystallography Open Database, with 2 atoms in the primitive cell.", "A method without structure_from relaxed the crystal itself. Its time sums all of its runs on this crystal, with any search of magnetic orders. A method with structure_from starts from that ground state, whose runs its time leaves out, and so does one with relaxed_again_from, which then relaxes the crystal by its own method. Runs on elements and free atoms, which many crystals share, are mostly left out too. Machines differ, so like runs' times can differ severalfold. K-points are counted before symmetry."], "measured": [{"quantity": "heat capacity", "value": 6.14, "conditions": "at 298 K", "source": "assessed by Robie and Hemingway, U.S. Geological Survey Bulletin 2131, 1995"}, {"quantity": "standard entropy", "value": 2.38, "conditions": "at 298 K", "source": "assessed by Robie and Hemingway, U.S. Geological Survey Bulletin 2131, 1995"}], "calculated": {"learned potentials": [{"method": "PET-MAD", "program": "the learned potential PET-MAD", "relaxed_again_from": "r²SCAN", "calculation": "harmonic phonons in a learned potential", "qualified_as": {"heat capacity": "harmonic, at constant volume, on a structure that the potential relaxed and DFT didn't, at 298 K", "standard entropy": "harmonic, on a structure that the potential relaxed and DFT didn't, at 298 K"}, "values": {"heat capacity": 6.48, "standard entropy": 2.52}, "minus_measured": {"heat capacity": 0.34, "standard entropy": 0.14}, "vCPU_hours": 0.033, "longest_run": "phonopy, phonon spectrum and thermal properties from given force constants (2 atoms): 2 s on 4 vCPUs (Intel Xeon)"}, {"method": "PET-MAD, quasi-harmonic to first order, at constant pressure, on a structure that the potential relaxed and DFT didn't, at 300 K", "program": "the learned potential PET-MAD", "relaxed_again_from": "r²SCAN", "calculation": "quasi-harmonic phonons in a learned potential", "values": {"heat capacity": 6.63}, "minus_measured": {"heat capacity": 0.49}, "vCPU_hours": 0.061, "longest_run": "The learned potential PET-MAD, relaxation, and quasi-harmonic phonons in supercells (2-atom unit cell): 40 s on 4 vCPUs (AMD EPYC)"}, {"method": "PET-OMAD", "program": "the learned potential PET-OMAD", "relaxed_again_from": "r²SCAN", "calculation": "harmonic phonons in a learned potential", "qualified_as": {"heat capacity": "harmonic, at constant volume, on a structure that the potential relaxed and DFT didn't, at 298 K", "standard entropy": "harmonic, on a structure that the potential relaxed and DFT didn't, at 298 K"}, "values": {"heat capacity": 6.58, "standard entropy": 2.6}, "minus_measured": {"heat capacity": 0.44, "standard entropy": 0.22}, "vCPU_hours": 0.031, "longest_run": "phonopy, phonon spectrum and thermal properties from given force constants (2 atoms): 2 s on 4 vCPUs (Intel Xeon)"}, {"method": "PET-OMAD, quasi-harmonic to first order, at constant pressure, on a structure that the potential relaxed and DFT didn't, at 300 K", "program": "the learned potential PET-OMAD", "relaxed_again_from": "r²SCAN", "calculation": "quasi-harmonic phonons in a learned potential", "values": {"heat capacity": 6.74}, "minus_measured": {"heat capacity": 0.6}, "vCPU_hours": 0.06, "longest_run": "The learned potential PET-OMAD, relaxation, and quasi-harmonic phonons in supercells (2-atom unit cell): 43 s on 4 vCPUs (AMD EPYC)"}, {"method": "PET-OMat", "program": "the learned potential PET-OMat", "relaxed_again_from": "r²SCAN", "calculation": "harmonic phonons in a learned potential", "qualified_as": {"heat capacity": "harmonic, at constant volume, on a structure that the potential relaxed and DFT didn't, at 298 K", "standard entropy": "harmonic, on a structure that the potential relaxed and DFT didn't, at 298 K"}, "values": {"heat capacity": 6.36, "standard entropy": 2.48}, "minus_measured": {"heat capacity": 0.22, "standard entropy": 0.1}, "vCPU_hours": 0.029, "longest_run": "phonopy, phonon spectrum and thermal properties from given force constants (2 atoms): 2 s on 4 vCPUs (Intel Xeon)"}, {"method": "PET-OMat, quasi-harmonic to first order, at constant pressure, on a structure that the potential relaxed and DFT didn't, at 300 K", "program": "the learned potential PET-OMat", "relaxed_again_from": "r²SCAN", "calculation": "quasi-harmonic phonons in a learned potential", "values": {"heat capacity": 6.54}, "minus_measured": {"heat capacity": 0.4}, "vCPU_hours": 0.052, "longest_run": "The learned potential PET-OMat, relaxation, and quasi-harmonic phonons in supercells (2-atom unit cell): 40 s on 4 vCPUs (AMD EPYC)"}], "GGAs": [{"method": "PBEsol, quasi-harmonic to first order, at constant pressure, with the electrons' part, if any, at 300 K, on the crystal relaxed again in that", "program": "The DFT code; the learned potential PET-OMAD; the learned potential PET-MAD; the learned potential PET-OMat", "relaxed_again_from": "r²SCAN", "calculation": "quasi-harmonic phonons", "notes": ["Learned potentials only chose its wavevectors and screened its stability."], "caution": "Some of these results are doubtful; see the notes after them.", "values": {"heat capacity": 6.33}, "minus_measured": {"heat capacity": 0.19}, "vCPU_hours": 0.28, "longest_run": "PBEsol single point (8 atoms, 216 k-points): 14 s on 4 vCPUs (Intel Xeon)", "notes_on_the_results": {"notes": ["At 100 K these wavevectors give 0.0, which may be far off, since they stand poorly for the lowest modes."]}}], "meta-GGAs": [{"method": "r²SCAN, quasi-harmonic to first order, at constant pressure, with the electrons' part, if any, at 300 K", "program": "The DFT code; the learned potential PET-OMAD; the learned potential PET-MAD; the learned potential PET-OMat", "structure_from": "r²SCAN", "calculation": "quasi-harmonic phonons", "notes": ["Learned potentials only chose its wavevectors and screened its stability."], "caution": "Some of these results are doubtful; see the notes after them.", "values": {"heat capacity": 6.14}, "minus_measured": {"heat capacity": 0.0}, "vCPU_hours": 0.35, "longest_run": "r²SCAN single point (8 atoms, 216 k-points): 25 s on 4 vCPUs (Intel Xeon)", "notes_on_the_results": {"notes": ["At 100 K these wavevectors give 0.0, which may be far off, since they stand poorly for the lowest modes."]}}]}}